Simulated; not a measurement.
{"formula": "As2O3", "space_group": "P2_1/c", "property": "cell", "units": {"volume": "Å³ per atom", "a": "Å", "b": "Å", "c": "Å", "β": "degrees"}, "notes": ["The measured volume is a single paper's, mostly at room temperature, and other papers' can differ from it by 1 or 2%.", "A calculated cell leaves out zero-point and thermal expansion, unless its method names them.", "The starting structure is a measured one from the Crystallography Open Database, with 20 atoms in the primitive cell.", "The measured cell has been carried to the calculated one's setting, which needn't be its paper's.", "A method without structure_from relaxed the crystal itself. Its time sums all of its runs on this crystal, with any search of magnetic orders. A method with structure_from starts from that ground state, whose runs its time leaves out, and so does one with relaxed_again_from, which then relaxes the crystal by its own method. Runs on elements and free atoms, which many crystals share, are mostly left out too. Machines differ, so like runs' times can differ severalfold. K-points are counted before symmetry."], "notes_on_several_methods": [{"methods": ["MACE-MPA-0 (a learned potential that was trained on PBE), at its own relaxed structure and not DFT's", "PET-MAD (a learned potential that was trained on r²SCAN), at its own relaxed structure and not DFT's", "PET-OMat (a learned potential that was trained on PBE), at its own relaxed structure and not DFT's", "PET-OMATPES (a learned potential that was trained on r²SCAN), at its own relaxed structure and not DFT's"], "note": "If its parts are held together only weakly, the volume can be far off, since the energy then changes little with the gaps between them and no potential has dispersion."}], "caution": "Some of these results are doubtful; see the notes after them.", "measured": [{"quantity": "volume", "value": 15.41, "conditions": "at an unlisted temperature", "source": "Pertlik, Monatshefte für Chemie - Chemical Monthly, 1978; COD 9009693"}, {"quantity": "a", "value": 4.53, "conditions": "at an unlisted temperature", "source": "Pertlik, Monatshefte für Chemie - Chemical Monthly, 1978; COD 9009693"}, {"quantity": "b", "value": 12.99, "conditions": "at an unlisted temperature", "source": "Pertlik, Monatshefte für Chemie - Chemical Monthly, 1978; COD 9009693"}, {"quantity": "c", "value": 6.698, "conditions": "at an unlisted temperature", "source": "Pertlik, Monatshefte für Chemie - Chemical Monthly, 1978; COD 9009693"}, {"quantity": "β", "value": 128.56, "conditions": "at an unlisted temperature", "source": "Pertlik, Monatshefte für Chemie - Chemical Monthly, 1978; COD 9009693"}], "calculated": {"learned potentials": [{"method": "MACE-MPA-0 (a learned potential that was trained on PBE), at its own relaxed structure and not DFT's", "program": "UPET 0.3.1; MACE 0.3.16; ASE 3.30", "calculation": "a look by learned potentials", "values": {"volume": 18.49}, "minus_measured": {"volume": 3.08}, "vCPU_hours": 0.7, "longest_run": "The learned potentials MACE-MPA-0, PET-MAD, PET-OMat and PET-OMATPES, relaxation in each (44 atoms): 2.5 min on 4 vCPUs (AMD EPYC)", "time_is_shared_with": ["PET-MAD", "PET-OMATPES", "PET-OMat"]}, {"method": "PET-MAD (a learned potential that was trained on r²SCAN), at its own relaxed structure and not DFT's", "program": "UPET 0.3.1; MACE 0.3.16; ASE 3.30", "calculation": "a look by learned potentials", "values": {"volume": 16.29}, "minus_measured": {"volume": 0.88}, "vCPU_hours": 0.7, "longest_run": "The learned potentials MACE-MPA-0, PET-MAD, PET-OMat and PET-OMATPES, relaxation in each (44 atoms): 2.5 min on 4 vCPUs (AMD EPYC)", "time_is_shared_with": ["PET-OMATPES", "PET-OMat", "MACE-MPA-0"]}, {"method": "PET-OMat (a learned potential that was trained on PBE), at its own relaxed structure and not DFT's", "program": "UPET 0.3.1; MACE 0.3.16; ASE 3.30", "calculation": "a look by learned potentials", "values": {"volume": 18.53}, "minus_measured": {"volume": 3.12}, "vCPU_hours": 0.7, "longest_run": "The learned potentials MACE-MPA-0, PET-MAD, PET-OMat and PET-OMATPES, relaxation in each (44 atoms): 2.5 min on 4 vCPUs (AMD EPYC)", "time_is_shared_with": ["PET-MAD", "PET-OMATPES", "MACE-MPA-0"]}, {"method": "PET-OMATPES (a learned potential that was trained on r²SCAN), at its own relaxed structure and not DFT's", "program": "UPET 0.3.1; MACE 0.3.16; ASE 3.30", "calculation": "a look by learned potentials", "values": {"volume": 15.9}, "minus_measured": {"volume": 0.49}, "vCPU_hours": 0.7, "longest_run": "The learned potentials MACE-MPA-0, PET-MAD, PET-OMat and PET-OMATPES, relaxation in each (44 atoms): 2.5 min on 4 vCPUs (AMD EPYC)", "time_is_shared_with": ["PET-MAD", "PET-OMat", "MACE-MPA-0"]}], "the local density approximation": [{"method": "LDA", "program": "our DFT code", "values": {"volume": 14.26, "a": 4.401, "b": 12.399, "c": 6.48, "β": 126.22}, "minus_measured": {"volume": -1.15, "a": -0.129, "b": -0.591, "c": -0.218, "β": -2.34}, "volume_above_measured_percent": -7.4, "vCPU_hours": 0.29, "longest_run": "Our DFT code, LDA relaxation (20 atoms, 30 k-points, 15 steps): 1.7 min on 4 vCPUs (AMD EPYC)"}], "GGAs": [{"method": "BLYP", "program": "our DFT code", "caution": "Some of these results are doubtful; see the notes after them.", "values": {"volume": 28.24}, "minus_measured": {"volume": 12.83}, "volume_above_measured_percent": 83.2, "vCPU_hours": 0.84, "longest_run": "Our DFT code, BLYP relaxation, unconverged (20 atoms, 30 k-points, 30 steps): 4.9 min on 4 vCPUs (AMD EPYC)"}, {"method": "PBE", "program": "VASP 6.6.1", "caution": "Some of these results are doubtful; see the notes after them.", "values": {"volume": 19.08, "a": 4.67, "b": 14.366, "c": 7.124, "β": 127.03}, "minus_measured": {"volume": 3.67, "a": 0.14, "b": 1.376, "c": 0.426, "β": -1.53}, "volume_above_measured_percent": 23.8}, {"method": "PBE", "program": "our DFT code", "caution": "Some of these results are doubtful; see the notes after them.", "values": {"volume": 18.96, "a": 4.67, "b": 14.273, "c": 7.118, "β": 126.93}, "minus_measured": {"volume": 3.55, "a": 0.14, "b": 1.283, "c": 0.42, "β": -1.63}, "volume_above_measured_percent": 23.0, "vCPU_hours": 0.4, "longest_run": "Our DFT code, PBE relaxation (20 atoms, 30 k-points, 22 steps): 3.1 min on 4 vCPUs (AMD EPYC)"}, {"method": "PBEsol", "program": "our DFT code", "values": {"volume": 15.68, "a": 4.511, "b": 12.813, "c": 6.724, "β": 126.22}, "minus_measured": {"volume": 0.27, "a": -0.019, "b": -0.177, "c": 0.026, "β": -2.34}, "volume_above_measured_percent": 1.7, "vCPU_hours": 0.31, "longest_run": "Our DFT code, PBEsol relaxation (20 atoms, 30 k-points, 13 steps): 94 s on 4 vCPUs (AMD EPYC)"}, {"method": "PBEsol", "program": "VASP 6.6.1", "values": {"volume": 15.71, "a": 4.515, "b": 12.83, "c": 6.728, "β": 126.27}, "minus_measured": {"volume": 0.3, "a": -0.015, "b": -0.16, "c": 0.03, "β": -2.29}, "volume_above_measured_percent": 2.0}, {"method": "revPBE", "program": "our DFT code", "caution": "Some of these results are doubtful; see the notes after them.", "values": {"volume": 25.54, "a": 4.796, "b": 17.613, "c": 7.539, "β": 126.68}, "minus_measured": {"volume": 10.13, "a": 0.266, "b": 4.623, "c": 0.841, "β": -1.88}, "volume_above_measured_percent": 65.7, "vCPU_hours": 1.1, "longest_run": "Our DFT code, revPBE relaxation, unconverged (20 atoms, 30 k-points, 31 steps): 12 min on 4 vCPUs (Intel Xeon)"}, {"method": "RPBE", "program": "our DFT code", "caution": "Some of these results are doubtful; see the notes after them.", "values": {"volume": 23.86, "a": 4.823, "b": 16.298, "c": 7.586, "β": 126.84}, "minus_measured": {"volume": 8.45, "a": 0.293, "b": 3.308, "c": 0.888, "β": -1.72}, "volume_above_measured_percent": 54.8, "vCPU_hours": 0.6, "longest_run": "Our DFT code, RPBE relaxation, unconverged (20 atoms, 30 k-points, 30 steps): 5.1 min on 4 vCPUs (AMD EPYC)"}], "GGAs with dispersion forces": [{"method": "BEEF-vdW", "program": "VASP 6.6.1", "values": {"volume": 18.88, "a": 4.719, "b": 14.026, "c": 7.221, "β": 127.8}, "minus_measured": {"volume": 3.47, "a": 0.189, "b": 1.036, "c": 0.523, "β": -0.76}, "volume_above_measured_percent": 22.5}, {"method": "optB86b-vdW", "program": "VASP 6.6.1", "values": {"volume": 15.63, "a": 4.526, "b": 12.841, "c": 6.749, "β": 127.15}, "minus_measured": {"volume": 0.22, "a": -0.004, "b": -0.149, "c": 0.051, "β": -1.41}, "volume_above_measured_percent": 1.4}, {"method": "optB88-vdW", "program": "VASP 6.6.1", "values": {"volume": 15.9, "a": 4.553, "b": 12.921, "c": 6.789, "β": 127.23}, "minus_measured": {"volume": 0.49, "a": 0.023, "b": -0.069, "c": 0.091, "β": -1.33}, "volume_above_measured_percent": 3.2}, {"method": "PBE+D3", "program": "our DFT code", "values": {"volume": 15.76, "a": 4.543, "b": 12.858, "c": 6.763, "β": 127.09}, "minus_measured": {"volume": 0.35, "a": 0.013, "b": -0.132, "c": 0.065, "β": -1.47}, "volume_above_measured_percent": 2.2, "vCPU_hours": 0.32, "longest_run": "Our DFT code, PBE+D3 relaxation (20 atoms, 30 k-points, 13 steps): 94 s on 4 vCPUs (AMD EPYC)"}, {"method": "rev-vdW-DF2", "program": "VASP 6.6.1", "values": {"volume": 15.91, "a": 4.545, "b": 12.94, "c": 6.788, "β": 127.15}, "minus_measured": {"volume": 0.5, "a": 0.015, "b": -0.05, "c": 0.09, "β": -1.41}, "volume_above_measured_percent": 3.2}, {"method": "revPBE+D3", "program": "our DFT code", "values": {"volume": 15.4, "a": 4.527, "b": 12.749, "c": 6.734, "β": 127.6}, "minus_measured": {"volume": -0.01, "a": -0.003, "b": -0.241, "c": 0.036, "β": -0.96}, "volume_above_measured_percent": -0.1, "vCPU_hours": 0.32, "longest_run": "Our DFT code, revPBE+D3 relaxation (20 atoms, 30 k-points, 16 steps): 2.1 min on 4 vCPUs (AMD EPYC)"}, {"method": "rVV10", "program": "VASP 6.6.1", "values": {"volume": 15.82, "a": 4.559, "b": 12.855, "c": 6.761, "β": 127.03}, "minus_measured": {"volume": 0.41, "a": 0.029, "b": -0.135, "c": 0.063, "β": -1.53}, "volume_above_measured_percent": 2.7}, {"method": "vdW-DF-cx", "program": "VASP 6.6.1", "values": {"volume": 15.41, "a": 4.505, "b": 12.731, "c": 6.717, "β": 126.88}, "minus_measured": {"volume": 0.0, "a": -0.025, "b": -0.259, "c": 0.019, "β": -1.68}, "volume_above_measured_percent": 0.0}, {"method": "vdW-DF2", "program": "VASP 6.6.1", "values": {"volume": 17.77, "a": 4.715, "b": 13.46, "c": 7.063, "β": 127.53}, "minus_measured": {"volume": 2.36, "a": 0.185, "b": 0.47, "c": 0.365, "β": -1.03}, "volume_above_measured_percent": 15.3}, {"method": "vdW-DF3-opt2", "program": "VASP 6.6.1", "values": {"volume": 15.64, "a": 4.524, "b": 12.861, "c": 6.744, "β": 127.11}, "minus_measured": {"volume": 0.23, "a": -0.006, "b": -0.129, "c": 0.046, "β": -1.45}, "volume_above_measured_percent": 1.5}], "meta-GGAs": [{"method": "LAK", "program": "VASP 6.6.1", "values": {"volume": 16.51, "a": 4.627, "b": 13.207, "c": 6.864, "β": 128.09}, "minus_measured": {"volume": 1.1, "a": 0.097, "b": 0.217, "c": 0.166, "β": -0.47}, "volume_above_measured_percent": 7.1}, {"method": "MS2", "program": "VASP 6.6.1", "values": {"volume": 16.72, "a": 4.543, "b": 13.476, "c": 6.871, "β": 127.36}, "minus_measured": {"volume": 1.31, "a": 0.013, "b": 0.486, "c": 0.173, "β": -1.2}, "volume_above_measured_percent": 8.5}, {"method": "revTPSS", "program": "VASP 6.6.1", "values": {"volume": 16.74, "a": 4.551, "b": 13.38, "c": 6.875, "β": 126.89}, "minus_measured": {"volume": 1.33, "a": 0.021, "b": 0.39, "c": 0.177, "β": -1.67}, "volume_above_measured_percent": 8.6}, {"method": "r²SCAN", "program": "our DFT code", "values": {"volume": 16.3, "a": 4.581, "b": 13.176, "c": 6.826, "β": 127.69}, "minus_measured": {"volume": 0.89, "a": 0.051, "b": 0.186, "c": 0.128, "β": -0.87}, "volume_above_measured_percent": 5.8, "vCPU_hours": 0.42, "longest_run": "Our DFT code, r²SCAN single point (20 atoms, 30 k-points, spin-polarised): 48 s on 4 vCPUs (AMD EPYC)"}, {"method": "r²SCAN", "program": "VASP 6.6.1", "values": {"volume": 16.29, "a": 4.579, "b": 13.158, "c": 6.827, "β": 127.62}, "minus_measured": {"volume": 0.88, "a": 0.049, "b": 0.168, "c": 0.129, "β": -0.94}, "volume_above_measured_percent": 5.7}, {"method": "r²SCAN", "program": "ABINIT 10.8.3", "values": {"volume": 16.31, "a": 4.584, "b": 13.166, "c": 6.822, "β": 127.6}, "minus_measured": {"volume": 0.9, "a": 0.054, "b": 0.176, "c": 0.124, "β": -0.96}, "volume_above_measured_percent": 5.9}, {"method": "r²SCAN+D3", "program": "our DFT code", "values": {"volume": 15.49, "a": 4.538, "b": 12.901, "c": 6.705, "β": 127.87}, "minus_measured": {"volume": 0.08, "a": 0.008, "b": -0.089, "c": 0.007, "β": -0.69}, "volume_above_measured_percent": 0.5, "vCPU_hours": 0.4, "longest_run": "Our DFT code, r²SCAN+D3 single point (20 atoms, 30 k-points, spin-polarised): 46 s on 4 vCPUs (AMD EPYC)"}, {"method": "r²SCAN+D4", "program": "our DFT code", "values": {"volume": 15.53, "a": 4.54, "b": 12.912, "c": 6.71, "β": 127.84}, "minus_measured": {"volume": 0.12, "a": 0.01, "b": -0.078, "c": 0.012, "β": -0.72}, "volume_above_measured_percent": 0.8, "vCPU_hours": 0.37, "longest_run": "Our DFT code, r²SCAN+D4 single point (20 atoms, 30 k-points, spin-polarised): 48 s on 4 vCPUs (AMD EPYC)"}, {"method": "r²SCAN+rVV10", "program": "our DFT code", "values": {"volume": 15.32, "a": 4.525, "b": 12.846, "c": 6.68, "β": 127.92}, "minus_measured": {"volume": -0.09, "a": -0.005, "b": -0.144, "c": -0.018, "β": -0.64}, "volume_above_measured_percent": -0.6, "vCPU_hours": 0.69, "longest_run": "Our DFT code, r²SCAN+rVV10 relaxation (20 atoms, 30 k-points, 11 steps): 50 s on 16 vCPUs (AMD EPYC)"}, {"method": "SCAN", "program": "VASP 6.6.1", "values": {"volume": 16.02, "a": 4.554, "b": 13.077, "c": 6.774, "β": 127.42}, "minus_measured": {"volume": 0.61, "a": 0.024, "b": 0.087, "c": 0.076, "β": -1.14}, "volume_above_measured_percent": 4.0}], "hybrid functionals": [{"method": "B3LYP", "program": "our DFT code", "caution": "Some of these results are doubtful; see the notes after them.", "values": {"volume": 26.11, "a": 4.726, "b": 19.289, "c": 7.213, "β": 127.42}, "minus_measured": {"volume": 10.7, "a": 0.196, "b": 6.299, "c": 0.515, "β": -1.14}, "volume_above_measured_percent": 69.4, "vCPU_hours": 10, "longest_run": "Our DFT code, B3LYP relaxation (20 atoms, 12 k-points, 41 steps): 33 min on 16 vCPUs (AMD EPYC)"}, {"method": "HSE06", "program": "our DFT code", "values": {"volume": 18.26, "a": 4.624, "b": 14.187, "c": 7.013, "β": 127.44}, "minus_measured": {"volume": 2.85, "a": 0.094, "b": 1.197, "c": 0.315, "β": -1.12}, "volume_above_measured_percent": 18.5, "vCPU_hours": 3.3, "longest_run": "Our DFT code, HSE06 relaxation (20 atoms, 12 k-points, 12 steps): 8.5 min on 16 vCPUs (AMD EPYC)"}, {"method": "HSE06", "program": "VASP 6.6.1", "values": {"volume": 18.29, "a": 4.634, "b": 14.199, "c": 7.02, "β": 127.64}, "minus_measured": {"volume": 2.88, "a": 0.104, "b": 1.209, "c": 0.322, "β": -0.92}, "volume_above_measured_percent": 18.7}, {"method": "HSE06+D3", "program": "our DFT code", "values": {"volume": 15.25, "a": 4.506, "b": 12.846, "c": 6.659, "β": 127.71}, "minus_measured": {"volume": -0.16, "a": -0.024, "b": -0.144, "c": -0.039, "β": -0.85}, "volume_above_measured_percent": -1.0, "vCPU_hours": 2.0, "longest_run": "Our DFT code, HSE06+D3 relaxation (20 atoms, 12 k-points, 9 steps): 3.6 min on 16 vCPUs (AMD EPYC)"}, {"method": "HSEsol", "program": "our DFT code", "values": {"volume": 15.83, "a": 4.52, "b": 13.028, "c": 6.725, "β": 126.94}, "minus_measured": {"volume": 0.42, "a": -0.01, "b": 0.038, "c": 0.027, "β": -1.62}, "volume_above_measured_percent": 2.7, "vCPU_hours": 1.9, "longest_run": "Our DFT code, HSEsol relaxation (20 atoms, 12 k-points, 7 steps): 4.2 min on 16 vCPUs (AMD EPYC)"}, {"method": "PBE0", "program": "our DFT code", "values": {"volume": 18.2, "a": 4.619, "b": 14.177, "c": 6.999, "β": 127.42}, "minus_measured": {"volume": 2.79, "a": 0.089, "b": 1.187, "c": 0.301, "β": -1.14}, "volume_above_measured_percent": 18.1, "vCPU_hours": 4.1, "longest_run": "Our DFT code, PBE0 relaxation (20 atoms, 12 k-points, 13 steps): 10 min on 16 vCPUs (AMD EPYC)"}, {"method": "r²SCAN0", "program": "our DFT code", "values": {"volume": 16.22, "a": 4.566, "b": 13.236, "c": 6.8, "β": 127.9}, "minus_measured": {"volume": 0.81, "a": 0.036, "b": 0.246, "c": 0.102, "β": -0.66}, "volume_above_measured_percent": 5.2, "vCPU_hours": 2.8, "longest_run": "Our DFT code, r²SCAN0 relaxation (20 atoms, 12 k-points, 9 steps): 7.8 min on 16 vCPUs (AMD EPYC)"}, {"method": "r²SCANh", "program": "our DFT code", "values": {"volume": 16.27, "a": 4.575, "b": 13.198, "c": 6.815, "β": 127.75}, "minus_measured": {"volume": 0.86, "a": 0.045, "b": 0.208, "c": 0.117, "β": -0.81}, "volume_above_measured_percent": 5.6, "vCPU_hours": 1.5, "longest_run": "Our DFT code, r²SCANh relaxation (20 atoms, 12 k-points, 6 steps): 3.3 min on 16 vCPUs (AMD EPYC)"}]}, "without_a_value": [{"methods": ["AM05 in VASP"], "why": "It gave no result. The electrons did not reach self-consistency."}, {"methods": ["r²SCAN-L in VASP"], "why": "Our set-up doesn't run it."}, {"methods": ["OFR2 in VASP"], "why": "Our set-up doesn't run it."}], "notes_on_the_results": {"notes_on_several_methods": [{"methods": ["BLYP", "revPBE", "RPBE", "B3LYP"], "note": "Its relaxation moved far from the starting structure, so its bonding may differ from the real crystal's."}, {"methods": ["BLYP", "PBE", "revPBE", "RPBE", "B3LYP"], "note": "Its layers, chains or molecules are all but unbound in this functional, so its volume probably depends on where the relaxation stopped."}]}}